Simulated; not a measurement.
{"formula": "Be2SiO4", "space_group": "R-3", "property": "permittivity and refractive index", "units": {}, "notes": ["An index that is measured with visible or near-infrared light lies above its long-wavelength limit, and the more so the nearer the light is to the gap.", "The starting structure is a measured one from the Crystallography Open Database, with 42 atoms in the primitive cell.", "A method without structure_from relaxed the crystal itself. Its time sums all of its runs on this crystal, with any search of magnetic orders. A method with structure_from starts from that ground state, whose runs its time leaves out, and so does one with relaxed_again_from, which then relaxes the crystal by its own method. Runs on elements and free atoms, which many crystals share, are mostly left out too. Machines differ, so like runs' times can differ severalfold. K-points are counted before symmetry."], "measured": [{"quantity": "refractive index along c", "value": 1.669, "conditions": "for light polarised along c, by grain immersion in white light, on grains of a natural crystal", "source": "Swanson et al., NBS Circular 539, 1959"}, {"quantity": "refractive index in the basal plane", "value": 1.653, "conditions": "for light polarised in the basal plane, by grain immersion in white light, on grains of a natural crystal", "source": "Swanson et al., NBS Circular 539, 1959"}], "calculated": {"the local density approximation": [{"method": "LDA, of the electrons alone, at long wavelengths", "program": "dft", "structure_from": "LDA", "calculation": "the dielectric response", "qualified_as": {"refractive index along c": "not at the measured wavelength", "refractive index in the basal plane": "not at the measured wavelength"}, "values": {"refractive index along c": 1.71, "refractive index in the basal plane": 1.7}, "vCPU_hours": 0.28, "longest_run": "LDA DFPT Γ-point phonons, permittivity and Born charges with their ground state (42 atoms, 3×3×3 k-mesh, further k-points of its own for the field's response): 64 s on 16 vCPUs (AMD EPYC)"}], "GGAs": [{"method": "BLYP, of the electrons alone, at long wavelengths", "program": "dft", "structure_from": "BLYP", "calculation": "the dielectric response", "qualified_as": {"refractive index along c": "not at the measured wavelength", "refractive index in the basal plane": "not at the measured wavelength"}, "values": {"refractive index along c": 1.69, "refractive index in the basal plane": 1.67}, "vCPU_hours": 0.13, "longest_run": "BLYP DFPT Γ-point phonons, permittivity and Born charges with their ground state (42 atoms, 3×3×3 k-mesh, further k-points of its own for the field's response): 29 s on 16 vCPUs (AMD EPYC)"}, {"method": "PBE, of the electrons alone, at long wavelengths", "program": "dft", "structure_from": "PBE", "calculation": "the dielectric response", "qualified_as": {"refractive index along c": "not at the measured wavelength", "refractive index in the basal plane": "not at the measured wavelength"}, "values": {"refractive index along c": 1.71, "refractive index in the basal plane": 1.69}, "vCPU_hours": 1.2, "longest_run": "PBE DFPT Γ-point phonons, permittivity and Born charges with their ground state (42 atoms, 3×3×3 k-mesh): 4.4 min on 16 vCPUs (AMD EPYC)"}, {"method": "PBEsol, of the electrons alone, at long wavelengths", "program": "dft", "structure_from": "PBEsol", "calculation": "the dielectric response", "qualified_as": {"refractive index along c": "not at the measured wavelength", "refractive index in the basal plane": "not at the measured wavelength"}, "values": {"refractive index along c": 1.72, "refractive index in the basal plane": 1.7}, "vCPU_hours": 0.15, "longest_run": "PBEsol DFPT Γ-point phonons, permittivity and Born charges with their ground state (42 atoms, 3×3×3 k-mesh, further k-points of its own for the field's response): 34 s on 16 vCPUs (AMD EPYC)"}, {"method": "revPBE, of the electrons alone, at long wavelengths", "program": "dft", "structure_from": "revPBE", "calculation": "the dielectric response", "qualified_as": {"refractive index along c": "not at the measured wavelength", "refractive index in the basal plane": "not at the measured wavelength"}, "values": {"refractive index along c": 1.7, "refractive index in the basal plane": 1.69}, "vCPU_hours": 0.24, "longest_run": "revPBE DFPT Γ-point phonons, permittivity and Born charges with their ground state (42 atoms, 3×3×3 k-mesh, further k-points of its own for the field's response): 55 s on 16 vCPUs (Intel Xeon)"}, {"method": "RPBE, of the electrons alone, at long wavelengths", "program": "dft", "structure_from": "RPBE", "calculation": "the dielectric response", "qualified_as": {"refractive index along c": "not at the measured wavelength", "refractive index in the basal plane": "not at the measured wavelength"}, "values": {"refractive index along c": 1.7, "refractive index in the basal plane": 1.68}, "vCPU_hours": 0.17, "longest_run": "RPBE DFPT Γ-point phonons, permittivity and Born charges with their ground state (42 atoms, 3×3×3 k-mesh, further k-points of its own for the field's response): 38 s on 16 vCPUs (AMD EPYC)"}], "GGAs with dispersion forces": [{"method": "PBE+D3, of the electrons alone, at long wavelengths", "program": "dft", "structure_from": "PBE+D3", "calculation": "the dielectric response", "qualified_as": {"refractive index along c": "not at the measured wavelength", "refractive index in the basal plane": "not at the measured wavelength"}, "values": {"refractive index along c": 1.71, "refractive index in the basal plane": 1.69}, "vCPU_hours": 0.76, "longest_run": "PBE+D3 DFPT Γ-point phonons, permittivity and Born charges with their ground state (42 atoms, 3×3×3 k-mesh): 2.9 min on 16 vCPUs (AMD EPYC)"}, {"method": "revPBE+D3, of the electrons alone, at long wavelengths", "program": "dft", "structure_from": "revPBE+D3", "calculation": "the dielectric response", "qualified_as": {"refractive index along c": "not at the measured wavelength", "refractive index in the basal plane": "not at the measured wavelength"}, "values": {"refractive index along c": 1.7, "refractive index in the basal plane": 1.69}, "vCPU_hours": 0.17, "longest_run": "revPBE+D3 DFPT Γ-point phonons, permittivity and Born charges with their ground state (42 atoms, 3×3×3 k-mesh, further k-points of its own for the field's response): 39 s on 16 vCPUs (AMD EPYC)"}], "meta-GGAs": [{"method": "r²SCAN+D3, of the electrons alone, at long wavelengths", "program": "dft", "structure_from": "r²SCAN+D3", "calculation": "the dielectric response", "qualified_as": {"refractive index along c": "not at the measured wavelength", "refractive index in the basal plane": "not at the measured wavelength"}, "values": {"refractive index along c": 1.67, "refractive index in the basal plane": 1.65}, "vCPU_hours": 0.2, "longest_run": "r²SCAN+D3 DFPT Γ-point phonons, permittivity and Born charges with their ground state (42 atoms, 3×3×3 k-mesh, further k-points of its own for the field's response): 44 s on 16 vCPUs (AMD EPYC)"}, {"method": "r²SCAN, of the electrons alone, at long wavelengths", "program": "dft", "structure_from": "r²SCAN", "calculation": "the dielectric response", "qualified_as": {"refractive index along c": "not at the measured wavelength", "refractive index in the basal plane": "not at the measured wavelength"}, "values": {"refractive index along c": 1.67, "refractive index in the basal plane": 1.65}, "vCPU_hours": 0.21, "longest_run": "r²SCAN DFPT Γ-point phonons, permittivity and Born charges with their ground state (42 atoms, 3×3×3 k-mesh, further k-points of its own for the field's response): 47 s on 16 vCPUs (AMD EPYC)"}, {"method": "r²SCAN, of the electrons alone, at long wavelengths", "program": "dft", "structure_from": "r²SCAN+rVV10", "calculation": "the dielectric response", "qualified_as": {"refractive index along c": "not at the measured wavelength", "refractive index in the basal plane": "not at the measured wavelength"}, "values": {"refractive index along c": 1.67, "refractive index in the basal plane": 1.65}, "vCPU_hours": 1.2, "longest_run": "r²SCAN+rVV10 finite-difference Γ-point phonons with their ground state (42 atoms, 3×3×3 k-mesh): 4.3 min on 16 vCPUs (Intel Xeon)"}, {"method": "r²SCAN, of the electrons alone, at long wavelengths", "program": "dft", "structure_from": "r²SCAN+D4", "calculation": "the dielectric response", "qualified_as": {"refractive index along c": "not at the measured wavelength", "refractive index in the basal plane": "not at the measured wavelength"}, "values": {"refractive index along c": 1.67, "refractive index in the basal plane": 1.65}, "vCPU_hours": 0.84, "longest_run": "r²SCAN+D4 finite-difference Γ-point phonons with their ground state (42 atoms, 3×3×3 k-mesh): 3.0 min on 16 vCPUs (AMD EPYC)"}], "hybrid functionals": [{"method": "B3LYP, of the electrons alone, at long wavelengths", "program": "dft", "structure_from": "B3LYP", "calculation": "the dielectric response", "qualified_as": {"refractive index along c": "not at the measured wavelength", "refractive index in the basal plane": "not at the measured wavelength"}, "values": {"refractive index along c": 1.65, "refractive index in the basal plane": 1.63}, "vCPU_hours": 20, "longest_run": "B3LYP DFPT Γ-point phonons with their ground state (42 atoms, 3×3×3 k-mesh): 36 min on 32 vCPUs (AMD EPYC)"}, {"method": "HSE06+D3, of the electrons alone, at long wavelengths", "program": "dft", "structure_from": "HSE06+D3", "calculation": "the dielectric response", "qualified_as": {"refractive index along c": "not at the measured wavelength", "refractive index in the basal plane": "not at the measured wavelength"}, "values": {"refractive index along c": 1.66, "refractive index in the basal plane": 1.64}, "vCPU_hours": 9.0, "longest_run": "HSE06+D3 DFPT Γ-point phonons with their ground state (42 atoms, 3×3×3 k-mesh): 14 min on 32 vCPUs (Intel Xeon)"}, {"method": "HSE06, of the electrons alone, at long wavelengths", "program": "dft", "structure_from": "HSE06", "calculation": "the dielectric response", "qualified_as": {"refractive index along c": "not at the measured wavelength", "refractive index in the basal plane": "not at the measured wavelength"}, "values": {"refractive index along c": 1.66, "refractive index in the basal plane": 1.64}, "vCPU_hours": 5.5, "longest_run": "HSE06 DFPT Γ-point phonons with their ground state (42 atoms, 3×3×3 k-mesh): 8.5 min on 32 vCPUs (AMD EPYC)"}, {"method": "HSEsol, of the electrons alone, at long wavelengths", "program": "dft", "structure_from": "HSEsol", "calculation": "the dielectric response", "qualified_as": {"refractive index along c": "not at the measured wavelength", "refractive index in the basal plane": "not at the measured wavelength"}, "values": {"refractive index along c": 1.66, "refractive index in the basal plane": 1.65}, "vCPU_hours": 19, "longest_run": "HSEsol DFPT Γ-point phonons with their ground state (42 atoms, 3×3×3 k-mesh): 34 min on 32 vCPUs (AMD EPYC)"}, {"method": "PBE0, of the electrons alone, at long wavelengths", "program": "dft", "structure_from": "PBE0", "calculation": "the dielectric response", "qualified_as": {"refractive index along c": "not at the measured wavelength", "refractive index in the basal plane": "not at the measured wavelength"}, "values": {"refractive index along c": 1.65, "refractive index in the basal plane": 1.64}, "vCPU_hours": 24, "longest_run": "PBE0 DFPT Γ-point phonons with their ground state (42 atoms, 3×3×3 k-mesh): 43 min on 32 vCPUs (AMD EPYC)"}, {"method": "r²SCAN0, of the electrons alone, at long wavelengths", "program": "dft", "structure_from": "r²SCAN0", "calculation": "the dielectric response", "qualified_as": {"refractive index along c": "not at the measured wavelength", "refractive index in the basal plane": "not at the measured wavelength"}, "values": {"refractive index along c": 1.63, "refractive index in the basal plane": 1.62}, "vCPU_hours": 58, "longest_run": "r²SCAN0 DFPT Γ-point phonons with their ground state (42 atoms, 3×3×3 k-mesh): 1.8 h on 32 vCPUs (Intel Xeon)"}, {"method": "r²SCANh, of the electrons alone, at long wavelengths", "program": "dft", "structure_from": "r²SCANh", "calculation": "the dielectric response", "qualified_as": {"refractive index along c": "not at the measured wavelength", "refractive index in the basal plane": "not at the measured wavelength"}, "values": {"refractive index along c": 1.65, "refractive index in the basal plane": 1.64}, "vCPU_hours": 19, "longest_run": "r²SCANh DFPT Γ-point phonons with their ground state (42 atoms, 3×3×3 k-mesh): 34 min on 32 vCPUs (AMD EPYC)"}]}}